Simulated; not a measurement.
{"formula": "Ba4Ru3O10", "space_group": "Cmce", "property": "magnetic order and moments", "units": {"spin moment of Ru": "μB"}, "notes": ["A real order can be non-collinear, or repeat over a longer distance than any of the few arrangements that are calculated.", "An ordered moment that is measured by neutrons includes the orbital part, and in an antiferromagnet is lowered by zero-point fluctuations of the spins, while a calculated one is the spin within a sphere.", "An atom's calculated moment is the spin within a sphere whose radius is about 0.4 of its shortest bond. That isn't what is measured: in an ionic crystal it leaves out part of the ion's spin, a tenth in one test. So no difference from a measured moment is worked out.", "A calculated order is given here only by its sort, so an antiferromagnetic one may have another pattern than the measured one.", "A ground state's magnetic order is among collinear orders.", "A ground state's spin moment of Ru is of the spin within an atomic sphere.", "A hybrid's magnetic order is among a few collinear orders from r²SCAN's search.", "The starting structure is a calculated one from the Materials Project, with 34 atoms in the primitive cell.", "Each ground state has the lowest of a few collinear magnetic orders, which needn't be the real crystal's.", "A method without structure_from relaxed the crystal itself. Its time sums all of its runs on this crystal, with any search of magnetic orders. A method with structure_from starts from that ground state, whose runs its time leaves out, and so does one with relaxed_again_from, which then relaxes the crystal by its own method. Runs on elements and free atoms, which many crystals share, are mostly left out too. Machines differ, so like runs' times can differ severalfold. K-points are counted before symmetry."], "notes_on_several_methods": [{"methods": ["LDA", "AM05", "PBEsol", "optB86b-vdW", "rev-vdW-DF2", "vdW-DF-cx", "vdW-DF3-opt2", "revTPSS"], "note": "The ground state's runs didn't search the filling of the open d or f shell, so a state of lower energy, perhaps with a gap, may have been missed."}], "measured": [{"quantity": "magnetic order", "value": "antiferromagnetic", "conditions": "with only the Ru at the trimers' ends ordered, at low temperature", "source": "quoted by Skaggs et al., Chemistry of Materials, 2024"}, {"quantity": "ordered moment of Ru", "value": 1, "conditions": "roughly, the largest, on the Ru at the trimers' ends", "source": "quoted by Skaggs et al., Chemistry of Materials, 2024"}], "calculated": {"the local density approximation": [{"method": "LDA", "program": "our DFT code", "qualified_as": {"magnetic order": "undecided"}, "values": {"magnetic order": "ferromagnetic", "spin moment of Ru": 0.17}, "vCPU_hours": 4.1, "longest_run": "Our DFT code, LDA single point (68 atoms, 96 k-points, spin-polarised): 5.7 min on 16 vCPUs (AMD EPYC)"}], "GGAs": [{"method": "AM05", "program": "VASP 6.6.1", "values": {"magnetic order": "antiferromagnetic", "spin moment of Ru": 0.57}}, {"method": "BLYP", "program": "our DFT code", "qualified_as": {"magnetic order": "its energy against the other sort of order wasn't established"}, "values": {"magnetic order": "antiferromagnetic", "spin moment of Ru": 0.86}, "vCPU_hours": 5.4, "longest_run": "Our DFT code, BLYP single point (34 atoms, 160 k-points, spin-polarised): 2.6 min on 16 vCPUs (Intel Xeon)"}, {"method": "PBE", "program": "our DFT code", "values": {"magnetic order": "antiferromagnetic", "spin moment of Ru": 0.81}, "vCPU_hours": 4.6, "longest_run": "Our DFT code, PBE relaxation (34 atoms, 80 k-points, spin-polarised, 8 steps): 90 s on 16 vCPUs (AMD EPYC)"}, {"method": "PBEsol", "program": "our DFT code", "values": {"magnetic order": "antiferromagnetic", "spin moment of Ru": 0.66}, "vCPU_hours": 3.5, "longest_run": "Our DFT code, PBEsol single point with band energies (34 atoms, 180 k-points, bands at 100 k-points, spin-polarised): 1.9 min on 16 vCPUs (AMD EPYC)"}, {"method": "revPBE", "program": "our DFT code", "qualified_as": {"magnetic order": "its energy against the other sort of order wasn't established"}, "values": {"magnetic order": "antiferromagnetic", "spin moment of Ru": 0.87}, "vCPU_hours": 8.4, "longest_run": "Our DFT code, revPBE single point with band energies (34 atoms, 180 k-points, bands at 29 k-points, spin-polarised): 5.4 min on 16 vCPUs (Intel Xeon)"}, {"method": "RPBE", "program": "our DFT code", "qualified_as": {"magnetic order": "its energy against the other sort of order wasn't established"}, "values": {"magnetic order": "antiferromagnetic", "spin moment of Ru": 0.89}, "vCPU_hours": 12, "longest_run": "Our DFT code, RPBE single point with band energies (34 atoms, 180 k-points, bands at 22 k-points, spin-polarised): 5.1 min on 16 vCPUs (Intel Xeon)"}], "GGAs with dispersion forces": [{"method": "BEEF-vdW", "program": "VASP 6.6.1", "values": {"magnetic order": "antiferromagnetic", "spin moment of Ru": 0.94}}, {"method": "optB86b-vdW", "program": "VASP 6.6.1", "values": {"magnetic order": "antiferromagnetic", "spin moment of Ru": 0.73}}, {"method": "optB88-vdW", "program": "VASP 6.6.1", "values": {"magnetic order": "antiferromagnetic", "spin moment of Ru": 0.77}}, {"method": "PBE+D3", "program": "our DFT code", "values": {"magnetic order": "antiferromagnetic", "spin moment of Ru": 0.78}, "vCPU_hours": 5.2, "longest_run": "Our DFT code, PBE+D3 relaxation (34 atoms, 80 k-points, spin-polarised, 8 steps): 2.4 min on 16 vCPUs (Intel Xeon)"}, {"method": "rev-vdW-DF2", "program": "VASP 6.6.1", "values": {"magnetic order": "antiferromagnetic", "spin moment of Ru": 0.72}}, {"method": "revPBE+D3", "program": "our DFT code", "qualified_as": {"magnetic order": "its energy against the other sort of order wasn't established"}, "values": {"magnetic order": "antiferromagnetic", "spin moment of Ru": 0.81}, "vCPU_hours": 5.2, "longest_run": "Our DFT code, revPBE+D3 single point with band energies (34 atoms, 80 k-points, bands at 72 k-points, spin-polarised): 3.8 min on 16 vCPUs (AMD EPYC)"}, {"method": "rVV10", "program": "VASP 6.6.1", "qualified_as": {"magnetic order": "its energy against the other sort of order wasn't established"}, "values": {"magnetic order": "antiferromagnetic", "spin moment of Ru": 0.86}}, {"method": "vdW-DF-cx", "program": "VASP 6.6.1", "values": {"magnetic order": "antiferromagnetic", "spin moment of Ru": 0.69}}, {"method": "vdW-DF2", "program": "VASP 6.6.1", "qualified_as": {"magnetic order": "its energy against the other sort of order wasn't established"}, "values": {"magnetic order": "antiferromagnetic", "spin moment of Ru": 0.94}}, {"method": "vdW-DF3-opt2", "program": "VASP 6.6.1", "values": {"magnetic order": "antiferromagnetic", "spin moment of Ru": 0.71}}], "meta-GGAs": [{"method": "LAK", "program": "VASP 6.6.1", "values": {"magnetic order": "antiferromagnetic", "spin moment of Ru": 1.32}}, {"method": "MS2", "program": "VASP 6.6.1", "qualified_as": {"magnetic order": "undecided"}, "values": {"magnetic order": "ferromagnetic", "spin moment of Ru": 0.9}}, {"method": "revTPSS", "program": "VASP 6.6.1", "values": {"magnetic order": "ferromagnetic", "spin moment of Ru": 0.85}}, {"method": "r²SCAN", "program": "our DFT code", "caution": "Some of these results are doubtful; see the notes after them.", "values": {"magnetic order": "antiferromagnetic", "spin moment of Ru": 1.08}, "vCPU_hours": 3.9, "H100_GPU_hours": 0.0017, "longest_run": "Our DFT code, r²SCAN single point with band energies (34 atoms, 80 k-points, bands at 24 k-points, spin-polarised): 4.3 min on 4 vCPUs (Intel Xeon 6975P-C)", "notes_on_the_results": {"notes": ["The order that is lowest in the list has no final run to set against this one, so the pattern of the opposed spins is in doubt."]}}, {"method": "r²SCAN", "program": "VASP 6.6.1", "caution": "Some of these results are doubtful; see the notes after them.", "values": {"magnetic order": "antiferromagnetic", "spin moment of Ru": 1.08}, "notes_on_the_results": {"notes": ["The order that is lowest in the list has no final run to set against this one, so the pattern of the opposed spins is in doubt."]}}, {"method": "r²SCAN+D3", "program": "our DFT code", "values": {"magnetic order": "antiferromagnetic", "spin moment of Ru": 1.07}, "vCPU_hours": 5.1, "longest_run": "Our DFT code, r²SCAN+D3 single point (68 atoms, 54 k-points, spin-polarised, light settings): 3.2 min on 16 vCPUs (Intel Xeon)"}, {"method": "r²SCAN+D4", "program": "our DFT code", "values": {"magnetic order": "antiferromagnetic", "spin moment of Ru": 1.07}, "vCPU_hours": 3.7, "longest_run": "Our DFT code, r²SCAN+D4 single point (34 atoms, 80 k-points, spin-polarised): 89 s on 16 vCPUs (Intel Xeon)"}, {"method": "r²SCAN+rVV10", "program": "our DFT code", "values": {"magnetic order": "antiferromagnetic", "spin moment of Ru": 1.06}, "vCPU_hours": 5.0, "longest_run": "Our DFT code, r²SCAN+rVV10 relaxation (34 atoms, 80 k-points, 9 steps): 2.5 min on 16 vCPUs (AMD EPYC)"}, {"method": "SCAN", "program": "VASP 6.6.1", "values": {"magnetic order": "antiferromagnetic", "spin moment of Ru": 1.08}}], "hybrid functionals": [{"method": "B3LYP", "program": "our DFT code", "values": {"magnetic order": "antiferromagnetic", "spin moment of Ru": 1.22}, "vCPU_hours": 25, "longest_run": "Our DFT code, PBEsol+U search for the lowest filling of the orbitals (34 atoms, 12 k-points, spin-polarised, light settings): 20 min on 4 vCPUs (Intel Xeon)"}, {"method": "HSE06", "program": "our DFT code", "values": {"magnetic order": "antiferromagnetic", "spin moment of Ru": 1.23}, "vCPU_hours": 24, "longest_run": "Our DFT code, PBEsol+U search for the lowest filling of the orbitals (34 atoms, 12 k-points, spin-polarised, light settings): 20 min on 4 vCPUs (Intel Xeon)"}, {"method": "HSE06+D3", "program": "our DFT code", "values": {"magnetic order": "antiferromagnetic", "spin moment of Ru": 1.21}, "vCPU_hours": 17, "longest_run": "Our DFT code, PBEsol+U search for the lowest filling of the orbitals (34 atoms, 12 k-points, spin-polarised, light settings): 20 min on 4 vCPUs (Intel Xeon)"}, {"method": "HSEsol", "program": "our DFT code", "values": {"magnetic order": "antiferromagnetic", "spin moment of Ru": 1.18}, "vCPU_hours": 39, "longest_run": "Our DFT code, HSEsol relaxation (34 atoms, 12 k-points, spin-polarised, 7 steps): 52 min on 16 vCPUs (Intel Xeon)"}, {"method": "PBE0", "program": "our DFT code", "values": {"magnetic order": "antiferromagnetic", "spin moment of Ru": 1.25}, "vCPU_hours": 27, "longest_run": "Our DFT code, PBE0 single point (34 atoms, 12 k-points, spin-polarised): 29 min on 16 vCPUs (Intel Xeon)"}, {"method": "r²SCAN0", "program": "our DFT code", "qualified_as": {"magnetic order": "its energy against the other sort of order wasn't established"}, "values": {"magnetic order": "ferrimagnetic", "spin moment of Ru": 1.48}, "vCPU_hours": 55, "longest_run": "Our DFT code, r²SCAN0 relaxation (34 atoms, 12 k-points, spin-polarised, 11 steps): 86 min on 16 vCPUs (Intel Xeon)"}, {"method": "r²SCANh", "program": "our DFT code", "values": {"magnetic order": "antiferromagnetic", "spin moment of Ru": 1.22}, "vCPU_hours": 23, "longest_run": "Our DFT code, r²SCANh single point (34 atoms, 12 k-points, spin-polarised): 21 min on 16 vCPUs (AMD EPYC)"}]}, "without_a_value": [{"methods": ["OFR2 in VASP"], "why": "Our set-up doesn't run it."}]}